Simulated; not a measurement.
{"formula": "Pd2In3", "space_group": "P-3m1", "property": "formation and cohesive energy", "units": {"formation energy": "eV per atom", "cohesive energy": "eV per atom"}, "notes": ["A measured enthalpy of formation is usually for about 298 K, and from the elements in their standard states. It includes zero-point motion and the heat that the compound and its elements take up from 0 K, which a calculated formation energy leaves out.", "The starting structure is a calculated one from the Materials Project, with 5 atoms in the primitive cell.", "A method without structure_from relaxed the crystal itself. Its time sums all of its runs on this crystal, with any search of magnetic orders. A method with structure_from starts from that ground state, whose runs its time leaves out, and so does one with relaxed_again_from, which then relaxes the crystal by its own method. Runs on elements and free atoms, which many crystals share, are mostly left out too. Machines differ, so like runs' times can differ severalfold. K-points are counted before symmetry."], "measured": [{"quantity": "enthalpy of formation", "value": -0.591, "conditions": "at 300 K, by direct drop calorimetry, taken here to be of the form with space group P-3m1", "source": "Amore et al., Thermochimica Acta, 2009"}, {"quantity": "cohesive energy", "value": 3.66, "conditions": "as an enthalpy, which we made from the first enthalpy of formation above and the elements' measured enthalpies of atomisation at 298 K", "source": "for the elements, Li, A Compendium of Geochemistry, 2000, Table I-2, mostly from the NBS tables of 1982; McBride et al., NASA Glenn Coefficients for Calculating Thermodynamic Properties of Individual Species, 2002", "remark": "Vibrations, and the free atoms' spin–orbit coupling, usually put such a value below the cohesive energy that is calculated without them, most of all with light or with heavy elements."}], "calculated": {"learned potentials": [{"method": "MACE-MPA-0 (a learned potential that was trained on PBE), at its own relaxed structure and not DFT's", "program": "UPET 0.3.1; MACE 0.3.16; ASE 3.30", "values": {"formation energy": -0.476}, "minus_measured": {"formation energy": 0.115}, "vCPU_hours": 0.38, "longest_run": "The learned potentials MACE-MPA-0, PET-MAD, PET-OMat and PET-OMATPES, relaxation in each (22 atoms): 36 s on 4 vCPUs (AMD EPYC)", "time_is_shared_with": ["PET-MAD", "PET-OMATPES", "PET-OMat"]}, {"method": "PET-MAD (a learned potential that was trained on r²SCAN), at its own relaxed structure and not DFT's", "program": "UPET 0.3.1; MACE 0.3.16; ASE 3.30", "values": {"formation energy": -0.561}, "minus_measured": {"formation energy": 0.03}, "vCPU_hours": 0.38, "longest_run": "The learned potentials MACE-MPA-0, PET-MAD, PET-OMat and PET-OMATPES, relaxation in each (22 atoms): 36 s on 4 vCPUs (AMD EPYC)", "time_is_shared_with": ["PET-OMATPES", "PET-OMat", "MACE-MPA-0"]}, {"method": "PET-OMat (a learned potential that was trained on PBE), at its own relaxed structure and not DFT's", "program": "UPET 0.3.1; MACE 0.3.16; ASE 3.30", "values": {"formation energy": -0.467}, "minus_measured": {"formation energy": 0.124}, "vCPU_hours": 0.38, "longest_run": "The learned potentials MACE-MPA-0, PET-MAD, PET-OMat and PET-OMATPES, relaxation in each (22 atoms): 36 s on 4 vCPUs (AMD EPYC)", "time_is_shared_with": ["PET-MAD", "PET-OMATPES", "MACE-MPA-0"]}, {"method": "PET-OMATPES (a learned potential that was trained on r²SCAN), at its own relaxed structure and not DFT's", "program": "UPET 0.3.1; MACE 0.3.16; ASE 3.30", "values": {"formation energy": -0.546}, "minus_measured": {"formation energy": 0.045}, "vCPU_hours": 0.38, "longest_run": "The learned potentials MACE-MPA-0, PET-MAD, PET-OMat and PET-OMATPES, relaxation in each (22 atoms): 36 s on 4 vCPUs (AMD EPYC)", "time_is_shared_with": ["PET-MAD", "PET-OMat", "MACE-MPA-0"]}], "the local density approximation": [{"method": "LDA", "program": "our DFT code", "notes": ["Its PAW files were made for PBE, and in tests two programs' LDA formation energies typically differed by 0.01 eV per atom, and by 0.02 in oxides."], "values": {"formation energy": -0.521}, "minus_measured": {"formation energy": 0.07}, "vCPU_hours": 0.053, "longest_run": "Our DFT code, LDA relaxation (5 atoms, 972 k-points, 5 steps): 10 s on 4 vCPUs (AMD EPYC)"}], "GGAs": [{"method": "AM05", "program": "VASP 6.6.1", "values": {"formation energy": -0.504}, "minus_measured": {"formation energy": 0.087}}, {"method": "BLYP", "program": "our DFT code", "values": {"formation energy": -0.403}, "minus_measured": {"formation energy": 0.188}, "vCPU_hours": 0.047, "longest_run": "Our DFT code, BLYP relaxation (5 atoms, 448 k-points, 7 steps): 10 s on 4 vCPUs (AMD EPYC)", "notes_on_the_results": {"notes": ["Its formation energy is from fcc Pd (space group Fm-3m, ferromagnetic in BLYP, unlike the real metal) and tetragonal In (space group I4/mmm)."]}}, {"method": "PBE", "program": "VASP 6.6.1", "values": {"formation energy": -0.467}, "minus_measured": {"formation energy": 0.124}, "notes_on_the_results": {"notes": ["Its formation energy is from fcc Pd (space group Fm-3m, ferromagnetic in PBE, unlike the real metal) and tetragonal In (space group I4/mmm)."]}}, {"method": "PBE", "program": "our DFT code", "values": {"formation energy": -0.465}, "minus_measured": {"formation energy": 0.126}, "vCPU_hours": 0.056, "longest_run": "Our DFT code, PBE relaxation (5 atoms, 448 k-points, 6 steps): 9 s on 4 vCPUs (AMD EPYC)"}, {"method": "PBEsol", "program": "our DFT code", "values": {"formation energy": -0.502}, "minus_measured": {"formation energy": 0.089}, "vCPU_hours": 0.054, "longest_run": "Our DFT code, PBEsol single point with band energies (5 atoms, 525 k-points, bands at 231 k-points): 10 s on 4 vCPUs (AMD EPYC)"}, {"method": "PBEsol", "program": "VASP 6.6.1", "values": {"formation energy": -0.506}, "minus_measured": {"formation energy": 0.085}, "notes_on_the_results": {"notes": ["Its formation energy is from fcc Pd (space group Fm-3m, ferromagnetic in PBEsol, unlike the real metal) and tetragonal In (space group I4/mmm)."]}}, {"method": "revPBE", "program": "our DFT code", "values": {"formation energy": -0.45}, "minus_measured": {"formation energy": 0.141}, "vCPU_hours": 0.058, "longest_run": "Our DFT code, revPBE relaxation (5 atoms, 972 k-points, 5 steps): 10 s on 4 vCPUs (AMD EPYC)", "notes_on_the_results": {"notes": ["Its formation energy is from fcc Pd (space group Fm-3m, ferromagnetic in revPBE, unlike the real metal) and tetragonal In (space group I4/mmm)."]}}, {"method": "RPBE", "program": "our DFT code", "values": {"formation energy": -0.444}, "minus_measured": {"formation energy": 0.147}, "vCPU_hours": 0.054, "longest_run": "Our DFT code, RPBE relaxation (5 atoms, 972 k-points, 5 steps): 10 s on 4 vCPUs (AMD EPYC)", "notes_on_the_results": {"notes": ["Its formation energy is from fcc Pd (space group Fm-3m, ferromagnetic in RPBE, unlike the real metal) and tetragonal In (space group I4/mmm)."]}}], "GGAs with dispersion forces": [{"method": "BEEF-vdW", "program": "VASP 6.6.1", "values": {"formation energy": -0.429}, "minus_measured": {"formation energy": 0.162}, "notes_on_the_results": {"notes": ["Its formation energy is from fcc Pd (space group Fm-3m, ferromagnetic in BEEF-vdW, unlike the real metal) and tetragonal In (space group I4/mmm)."]}}, {"method": "optB86b-vdW", "program": "VASP 6.6.1", "values": {"formation energy": -0.463}, "minus_measured": {"formation energy": 0.128}, "notes_on_the_results": {"notes": ["Its formation energy is from fcc Pd (space group Fm-3m, ferromagnetic in optB86b-vdW, unlike the real metal) and tetragonal In (space group I4/mmm)."]}}, {"method": "optB88-vdW", "program": "VASP 6.6.1", "values": {"formation energy": -0.44}, "minus_measured": {"formation energy": 0.151}, "notes_on_the_results": {"notes": ["Its formation energy is from fcc Pd (space group Fm-3m, ferromagnetic in optB88-vdW, unlike the real metal) and tetragonal In (space group I4/mmm)."]}}, {"method": "PBE+D3", "program": "our DFT code", "values": {"formation energy": -0.46}, "minus_measured": {"formation energy": 0.131}, "vCPU_hours": 0.057, "longest_run": "Our DFT code, PBE+D3 relaxation (5 atoms, 972 k-points, 5 steps): 9 s on 4 vCPUs (AMD EPYC)", "notes_on_the_results": {"notes": ["Its formation energy is from fcc Pd (space group Fm-3m) and fcc In (space group Fm-3m, not its usual form)."]}}, {"method": "rev-vdW-DF2", "program": "VASP 6.6.1", "values": {"formation energy": -0.459}, "minus_measured": {"formation energy": 0.132}, "notes_on_the_results": {"notes": ["Its formation energy is from fcc Pd (space group Fm-3m, ferromagnetic in rev-vdW-DF2, unlike the real metal) and tetragonal In (space group I4/mmm)."]}}, {"method": "revPBE+D3", "program": "our DFT code", "values": {"formation energy": -0.433}, "minus_measured": {"formation energy": 0.158}, "vCPU_hours": 0.057, "longest_run": "Our DFT code, revPBE+D3 relaxation (5 atoms, 972 k-points, 4 steps): 9 s on 4 vCPUs (AMD EPYC)", "notes_on_the_results": {"notes": ["Its formation energy is from fcc Pd (space group Fm-3m) and fcc In (space group Fm-3m, not its usual form)."]}}, {"method": "rVV10", "program": "VASP 6.6.1", "values": {"formation energy": -0.417}, "minus_measured": {"formation energy": 0.174}, "notes_on_the_results": {"notes": ["Its formation energy is from fcc Pd (space group Fm-3m, ferromagnetic in rVV10, unlike the real metal) and fcc In (space group Fm-3m, not its usual form)."]}}, {"method": "vdW-DF-cx", "program": "VASP 6.6.1", "values": {"formation energy": -0.475}, "minus_measured": {"formation energy": 0.116}}, {"method": "vdW-DF2", "program": "VASP 6.6.1", "values": {"formation energy": -0.338}, "minus_measured": {"formation energy": 0.253}, "notes_on_the_results": {"notes": ["Its formation energy is from fcc Pd (space group Fm-3m, ferromagnetic in vdW-DF2, unlike the real metal) and tetragonal In (space group I4/mmm)."]}}, {"method": "vdW-DF3-opt2", "program": "VASP 6.6.1", "values": {"formation energy": -0.462}, "minus_measured": {"formation energy": 0.129}, "notes_on_the_results": {"notes": ["Its formation energy is from fcc Pd (space group Fm-3m, ferromagnetic in vdW-DF3-opt2, unlike the real metal) and tetragonal In (space group I4/mmm)."]}}, {"method": "BEEF-vdW, with its ensemble's spread", "program": "VASP 6.6.1", "relaxed_again_from": "r²SCAN", "uncertainty_of_the_calculation": {"formation energy": 0.08}, "values": {"formation energy": -0.429}, "minus_measured": {"formation energy": 0.162}}], "meta-GGAs": [{"method": "LAK", "program": "VASP 6.6.1", "values": {"formation energy": -0.497}, "minus_measured": {"formation energy": 0.094}, "notes_on_the_results": {"notes": ["Its formation energy is from fcc Pd (space group Fm-3m, ferromagnetic in LAK, unlike the real metal) and tetragonal In (space group I4/mmm)."]}}, {"method": "MS2", "program": "VASP 6.6.1", "values": {"formation energy": -0.535}, "minus_measured": {"formation energy": 0.056}, "notes_on_the_results": {"notes": ["Its formation energy is from fcc Pd (space group Fm-3m, ferromagnetic in MS2, unlike the real metal) and tetragonal In (space group I4/mmm)."]}}, {"method": "revTPSS", "program": "VASP 6.6.1", "notes": ["In our tests this functional took one or more elements, which it isn't run on, to energies that seem too low by over 0.1 eV per atom. A compound could do the same."], "values": {"formation energy": -0.498}, "minus_measured": {"formation energy": 0.093}, "notes_on_the_results": {"notes": ["Its formation energy is from fcc Pd (space group Fm-3m, ferromagnetic in revTPSS, unlike the real metal) and tetragonal In (space group I4/mmm)."]}}, {"method": "r²SCAN", "program": "our DFT code", "values": {"formation energy": -0.556, "cohesive energy": 3.63}, "minus_measured": {"formation energy": 0.035, "cohesive energy": -0.03}, "vCPU_hours": 0.088, "longest_run": "Our DFT code, r²SCAN single point with band energies (5 atoms, 525 k-points, bands at 231 k-points): 10 s on 4 vCPUs (AMD EPYC)", "notes_on_the_results": {"notes": ["Its formation energy is from fcc Pd (space group Fm-3m, ferromagnetic in r²SCAN, unlike the real metal; the moments lower it by about 10 meV per atom) and tetragonal In (space group I4/mmm)."]}}, {"method": "r²SCAN", "program": "VASP 6.6.1", "values": {"formation energy": -0.556, "cohesive energy": 3.63}, "minus_measured": {"formation energy": 0.035, "cohesive energy": -0.03}, "notes_on_the_results": {"notes": ["Its formation energy is from fcc Pd (space group Fm-3m, ferromagnetic in r²SCAN, unlike the real metal; the moments lower it by about 10 meV per atom) and tetragonal In (space group I4/mmm)."]}}, {"method": "r²SCAN", "program": "ABINIT 10.8.3", "values": {"formation energy": -0.549}, "minus_measured": {"formation energy": 0.042}, "notes_on_the_results": {"notes": ["Its formation energy is from fcc Pd (space group Fm-3m, ferromagnetic in r²SCAN, unlike the real metal; the moments lower it by about 10 meV per atom) and fcc In (space group Fm-3m)."]}}, {"method": "r²SCAN+D3", "program": "our DFT code", "values": {"formation energy": -0.555}, "minus_measured": {"formation energy": 0.036}, "vCPU_hours": 0.086, "longest_run": "Our DFT code, r²SCAN+D3 single point with band energies (5 atoms, 525 k-points, bands at 231 k-points): 13 s on 4 vCPUs (AMD EPYC)", "notes_on_the_results": {"notes": ["Its formation energy is from fcc Pd (space group Fm-3m, ferromagnetic in r²SCAN+D3, unlike the real metal; the moments lower it by about 10 meV per atom) and fcc In (space group Fm-3m, not its usual form)."]}}, {"method": "r²SCAN+D4", "program": "our DFT code", "values": {"formation energy": -0.561}, "minus_measured": {"formation energy": 0.03}, "vCPU_hours": 0.079, "longest_run": "Our DFT code, r²SCAN+D4 single point with band energies (5 atoms, 525 k-points, bands at 231 k-points): 11 s on 4 vCPUs (AMD EPYC)", "notes_on_the_results": {"notes": ["Its formation energy is from fcc Pd (space group Fm-3m, ferromagnetic in r²SCAN+D4, unlike the real metal; the moments lower it by about 10 meV per atom) and fcc In (space group Fm-3m, not its usual form)."]}}, {"method": "r²SCAN+rVV10", "program": "our DFT code", "values": {"formation energy": -0.558, "cohesive energy": 3.92}, "minus_measured": {"formation energy": 0.033, "cohesive energy": 0.26}, "vCPU_hours": 0.079, "longest_run": "Our DFT code, r²SCAN+rVV10 relaxation (5 atoms, 972 k-points, 4 steps): 14 s on 4 vCPUs (Intel Xeon 6975P-C)", "notes_on_the_results": {"notes": ["Its formation energy is from fcc Pd (space group Fm-3m, ferromagnetic in r²SCAN+rVV10, unlike the real metal; the moments lower it by about 10 meV per atom) and fcc In (space group Fm-3m)."]}}, {"method": "SCAN", "program": "VASP 6.6.1", "values": {"formation energy": -0.556}, "minus_measured": {"formation energy": 0.035}, "notes_on_the_results": {"notes": ["Its formation energy is from fcc Pd (space group Fm-3m, ferromagnetic in SCAN, unlike the real metal) and tetragonal In (space group I4/mmm)."]}}], "hybrid functionals": [{"method": "B3LYP", "program": "our DFT code", "values": {"formation energy": -0.57}, "minus_measured": {"formation energy": 0.021}, "vCPU_hours": 2.0, "longest_run": "Our DFT code, B3LYP relaxation (5 atoms, 144 k-points, 7 steps): 2.9 min on 16 vCPUs (AMD EPYC)", "notes_on_the_results": {"notes": ["Its formation energy is from fcc Pd (space group Fm-3m, ferromagnetic in the lowest state that our search found in B3LYP, unlike the real metal) and tetragonal In (space group I4/mmm)."]}}, {"method": "HSE06", "program": "our DFT code", "values": {"formation energy": -0.636}, "minus_measured": {"formation energy": -0.045}, "vCPU_hours": 1.0, "longest_run": "Our DFT code, HSE06 single point (5 atoms, 144 k-points, spin-polarised): 76 s on 16 vCPUs (Intel Xeon)", "notes_on_the_results": {"notes": ["Its formation energy is from fcc Pd (space group Fm-3m, ferromagnetic in the lowest state that our search found in HSE06, unlike the real metal; the moments lower it by about 50 meV per atom) and tetragonal In (space group I4/mmm)."]}}, {"method": "HSE06", "program": "VASP 6.6.1", "values": {"formation energy": -0.651}, "minus_measured": {"formation energy": -0.06}, "notes_on_the_results": {"notes": ["Its formation energy is from fcc Pd (space group Fm-3m, ferromagnetic in the lowest state that our search found in HSE06, unlike the real metal; the moments lower it by about 50 meV per atom) and tetragonal In (space group I4/mmm)."]}}, {"method": "HSE06+D3", "program": "our DFT code", "values": {"formation energy": -0.65}, "minus_measured": {"formation energy": -0.059}, "vCPU_hours": 1.1, "longest_run": "Our DFT code, HSE06+D3 relaxation (5 atoms, 144 k-points, 5 steps): 96 s on 16 vCPUs (AMD EPYC)", "notes_on_the_results": {"notes": ["Its formation energy is from fcc Pd (space group Fm-3m, ferromagnetic in the lowest state that our search found in HSE06+D3, unlike the real metal; the moments lower it by about 50 meV per atom) and fcc In (space group Fm-3m, not its usual form)."]}}, {"method": "HSEsol", "program": "our DFT code", "values": {"formation energy": -0.665}, "minus_measured": {"formation energy": -0.074}, "vCPU_hours": 1.1, "longest_run": "Our DFT code, HSEsol relaxation (5 atoms, 144 k-points, 5 steps): 87 s on 16 vCPUs (AMD EPYC)", "notes_on_the_results": {"notes": ["Its formation energy is from fcc Pd (space group Fm-3m, ferromagnetic in the lowest state that our search found in HSEsol, unlike the real metal) and tetragonal In (space group I4/mmm)."]}}, {"method": "PBE0", "program": "our DFT code", "values": {"formation energy": -0.667}, "minus_measured": {"formation energy": -0.076}, "vCPU_hours": 1.8, "longest_run": "Our DFT code, PBE0 single point (5 atoms, 144 k-points, spin-polarised): 2.2 min on 16 vCPUs (AMD EPYC)", "notes_on_the_results": {"notes": ["Its formation energy is from fcc Pd (space group Fm-3m, ferromagnetic in the lowest state that our search found in PBE0, unlike the real metal) and tetragonal In (space group I4/mmm)."]}}, {"method": "r²SCAN0", "program": "our DFT code", "values": {"formation energy": -0.723}, "minus_measured": {"formation energy": -0.132}, "vCPU_hours": 1.3, "longest_run": "Our DFT code, r²SCAN0 relaxation (5 atoms, 144 k-points, 5 steps): 2.4 min on 16 vCPUs (AMD EPYC)", "notes_on_the_results": {"notes": ["Its formation energy is from fcc Pd (space group Fm-3m, ferromagnetic in the lowest state that our search found in r²SCAN0, unlike the real metal) and tetragonal In (space group I4/mmm)."]}}, {"method": "r²SCANh", "program": "our DFT code", "values": {"formation energy": -0.624}, "minus_measured": {"formation energy": -0.033}, "vCPU_hours": 1.0, "longest_run": "Our DFT code, r²SCANh single point (5 atoms, 144 k-points, spin-polarised): 67 s on 16 vCPUs (AMD EPYC)", "notes_on_the_results": {"notes": ["Its formation energy is from fcc Pd (space group Fm-3m, ferromagnetic in the lowest state that our search found in r²SCANh, unlike the real metal) and tetragonal In (space group I4/mmm)."]}}], "the RPA": [{"method": "RPA", "program": "VASP 6.6.1", "structure_from": "r²SCAN", "qualified_as": {"formation energy": "from fcc In"}, "uncertainty_of_the_calculation": {"formation energy": 0.03, "cohesive energy": 0.08}, "notes": ["The RPA's orbitals, r²SCAN's and not PBEsol's, were chosen here partly because they matched measured energies and volumes slightly better, in tests that may have included this crystal."], "values": {"formation energy": -0.55, "cohesive energy": 3.46}, "minus_measured": {"formation energy": 0.04, "cohesive energy": -0.2}}]}, "without_a_value": [{"methods": ["r²SCAN-L in VASP"], "why": "Our set-up doesn't run it."}, {"methods": ["OFR2 in VASP"], "why": "Our set-up doesn't run it."}, {"methods": ["AFQMC on cohesion, on r²SCAN in our DFT code"], "why": "Our set-up doesn't run it: This set-up of AFQMC has no energy for a free atom of Pd."}, {"methods": ["diffusion Monte Carlo on cohesion, on r²SCAN in our DFT code"], "why": "Our set-up doesn't run it: As it's set up here, diffusion Monte Carlo takes only an insulator without moments, and this crystal isn't one."}]}